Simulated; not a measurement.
{"formula": "MgMoO4", "space_group": "C2/m", "property": "formation and cohesive energy", "units": {"formation energy": "eV per atom", "cohesive energy": "eV per atom"}, "notes": ["A measured enthalpy of formation is usually for about 298 K, and from the elements in their standard states. It includes zero-point motion and the heat that the compound and its elements take up from 0 K, which a calculated formation energy leaves out.", "The measured volume is a single paper's, mostly at room temperature, and other papers' can differ from it by 1 or 2%.", "The starting structure is a measured one from the Crystallography Open Database, with 24 atoms in the primitive cell.", "The ground states with a U are in PBE+U (U = 4.38 eV on Mo).", "A method without structure_from relaxed the crystal itself. Its time sums all of its runs on this crystal, with any search of magnetic orders. A method with structure_from starts from that ground state, whose runs its time leaves out, and so does one with relaxed_again_from, which then relaxes the crystal by its own method. Runs on elements and free atoms, which many crystals share, are mostly left out too. Machines differ, so like runs' times can differ severalfold. K-points are counted before symmetry."], "caution": "Some of these results are doubtful; see the notes after them.", "measured": [{"quantity": "enthalpy of formation", "value": -2.419, "conditions": "at room temperature, taken here to be of the form with space group C2/m", "source": "quoted by Friedrich et al., arXiv:1811.08952, 2018"}, {"quantity": "cohesive energy", "value": 5.53, "conditions": "as an enthalpy, which we made from the first enthalpy of formation above and the elements' measured enthalpies of atomisation at 298 K", "source": "for the elements, Cox et al., CODATA Key Values for Thermodynamics, 1989; McBride et al., NASA Glenn Coefficients for Calculating Thermodynamic Properties of Individual Species, 2002", "remark": "Vibrations, and the free atoms' spin–orbit coupling, usually put such a value below the cohesive energy that is calculated without them, most of all with light or with heavy elements."}], "calculated": {"learned potentials": [{"method": "PET-MAD (a learned potential that was trained on r²SCAN), at its own relaxed structure and not DFT's", "program": "UPET 0.3.1; MACE 0.3.16; ASE 3.30", "values": {"formation energy": -2.492}, "minus_measured": {"formation energy": -0.073}, "vCPU_hours": 0.48, "longest_run": "The learned potentials MACE-MPA-0, PET-MAD, PET-OMat and PET-OMATPES, relaxation in each (40 atoms): 79 s on 4 vCPUs (AMD EPYC)", "time_is_shared_with": ["PET-OMATPES"]}, {"method": "PET-OMATPES (a learned potential that was trained on r²SCAN), at its own relaxed structure and not DFT's", "program": "UPET 0.3.1; MACE 0.3.16; ASE 3.30", "values": {"formation energy": -2.482}, "minus_measured": {"formation energy": -0.063}, "vCPU_hours": 0.48, "longest_run": "The learned potentials MACE-MPA-0, PET-MAD, PET-OMat and PET-OMATPES, relaxation in each (40 atoms): 79 s on 4 vCPUs (AMD EPYC)", "time_is_shared_with": ["PET-MAD"]}], "the local density approximation": [{"method": "LDA", "program": "our DFT code", "notes": ["Its PAW files were made for PBE, and in tests two programs' LDA formation energies typically differed by 0.01 eV per atom, and by 0.02 in oxides."], "values": {"formation energy": -2.565}, "minus_measured": {"formation energy": -0.146}, "volume_above_measured_percent": -2.7, "vCPU_hours": 0.13, "longest_run": "Our DFT code, LDA single point with band energies (24 atoms, 36 k-points, bands at 16 k-points): 15 s on 4 vCPUs (AMD EPYC)"}], "GGAs": [{"method": "BLYP", "program": "our DFT code", "values": {"formation energy": -2.52}, "minus_measured": {"formation energy": -0.101}, "volume_above_measured_percent": 7.5, "vCPU_hours": 0.11, "longest_run": "Our DFT code, BLYP single point with band energies (24 atoms, 36 k-points, bands at 21 k-points): 15 s on 4 vCPUs (AMD EPYC)"}, {"method": "PBE", "program": "VASP 6.6.1", "values": {"formation energy": -2.324}, "minus_measured": {"formation energy": 0.095}, "volume_above_measured_percent": 5.2}, {"method": "PBE", "program": "our DFT code", "values": {"formation energy": -2.323}, "minus_measured": {"formation energy": 0.096}, "volume_above_measured_percent": 5.1, "vCPU_hours": 0.11, "longest_run": "Our DFT code, PBE single point (24 atoms, 120 k-points): 19 s on 4 vCPUs (AMD EPYC)"}, {"method": "PBEsol", "program": "our DFT code", "values": {"formation energy": -2.334}, "minus_measured": {"formation energy": 0.085}, "volume_above_measured_percent": 1.5, "vCPU_hours": 0.12, "longest_run": "Our DFT code, PBEsol single point (24 atoms, 120 k-points): 15 s on 4 vCPUs (AMD EPYC)"}, {"method": "PBEsol", "program": "VASP 6.6.1", "values": {"formation energy": -2.338}, "minus_measured": {"formation energy": 0.081}, "volume_above_measured_percent": 1.5}, {"method": "revPBE", "program": "our DFT code", "values": {"formation energy": -2.212}, "minus_measured": {"formation energy": 0.207}, "volume_above_measured_percent": 8.4, "vCPU_hours": 0.14, "longest_run": "Our DFT code, revPBE single point with band energies (24 atoms, 36 k-points, bands at 31 k-points): 19 s on 4 vCPUs (AMD EPYC)"}, {"method": "RPBE", "program": "our DFT code", "values": {"formation energy": -2.217}, "minus_measured": {"formation energy": 0.202}, "volume_above_measured_percent": 9.4, "vCPU_hours": 0.14, "longest_run": "Our DFT code, RPBE single point with band energies (24 atoms, 36 k-points, bands at 21 k-points): 16 s on 4 vCPUs (AMD EPYC)"}], "GGAs with dispersion forces": [{"method": "BEEF-vdW", "program": "VASP 6.6.1", "values": {"formation energy": -2.363}, "minus_measured": {"formation energy": 0.056}, "volume_above_measured_percent": 6.5}, {"method": "optB86b-vdW", "program": "VASP 6.6.1", "values": {"formation energy": -2.449}, "minus_measured": {"formation energy": -0.03}, "volume_above_measured_percent": 2.4}, {"method": "optB88-vdW", "program": "VASP 6.6.1", "values": {"formation energy": -2.556}, "minus_measured": {"formation energy": -0.137}, "volume_above_measured_percent": 2.8}, {"method": "PBE+D3", "program": "our DFT code", "caution": "Some of these results are doubtful; see the notes after them.", "values": {"formation energy": -2.344}, "minus_measured": {"formation energy": 0.075}, "volume_above_measured_percent": 2.2, "vCPU_hours": 0.18, "longest_run": "Our DFT code, PBE+D3 single point (24 atoms, 120 k-points): 19 s on 4 vCPUs (AMD EPYC)"}, {"method": "rev-vdW-DF2", "program": "VASP 6.6.1", "values": {"formation energy": -2.443}, "minus_measured": {"formation energy": -0.024}, "volume_above_measured_percent": 2.7}, {"method": "revPBE+D3", "program": "our DFT code", "caution": "Some of these results are doubtful; see the notes after them.", "values": {"formation energy": -2.255}, "minus_measured": {"formation energy": 0.164}, "volume_above_measured_percent": 2.3, "vCPU_hours": 0.21, "longest_run": "Our DFT code, revPBE+D3 single point with band energies (24 atoms, 36 k-points, bands at 76 k-points): 25 s on 16 vCPUs (Intel Xeon)"}, {"method": "rVV10", "program": "VASP 6.6.1", "values": {"formation energy": -2.498}, "minus_measured": {"formation energy": -0.079}, "volume_above_measured_percent": 3.8}, {"method": "vdW-DF-cx", "program": "VASP 6.6.1", "values": {"formation energy": -2.372}, "minus_measured": {"formation energy": 0.047}, "volume_above_measured_percent": 2.4}, {"method": "vdW-DF2", "program": "VASP 6.6.1", "values": {"formation energy": -2.696}, "minus_measured": {"formation energy": -0.277}, "volume_above_measured_percent": 7.3}, {"method": "vdW-DF3-opt2", "program": "VASP 6.6.1", "values": {"formation energy": -2.47}, "minus_measured": {"formation energy": -0.051}, "volume_above_measured_percent": 2.0}, {"method": "BEEF-vdW, with its ensemble's spread", "program": "VASP 6.6.1", "relaxed_again_from": "r²SCAN", "uncertainty_of_the_calculation": {"formation energy": 0.24}, "values": {"formation energy": -2.363}, "minus_measured": {"formation energy": 0.056}}], "meta-GGAs": [{"method": "LAK", "program": "VASP 6.6.1", "values": {"formation energy": -2.582}, "minus_measured": {"formation energy": -0.163}, "volume_above_measured_percent": 1.2}, {"method": "MS2", "program": "VASP 6.6.1", "values": {"formation energy": -2.333}, "minus_measured": {"formation energy": 0.086}, "volume_above_measured_percent": 0.9}, {"method": "revTPSS", "program": "VASP 6.6.1", "notes": ["In our tests this functional took one or more elements, which it isn't run on, to energies that seem too low by over 0.1 eV per atom. A compound could do the same."], "values": {"formation energy": -2.255}, "minus_measured": {"formation energy": 0.164}, "volume_above_measured_percent": 2.7}, {"method": "r²SCAN", "program": "our DFT code", "values": {"formation energy": -2.492, "cohesive energy": 5.61}, "minus_measured": {"formation energy": -0.073, "cohesive energy": 0.08}, "volume_above_measured_percent": 1.2, "vCPU_hours": 0.24, "longest_run": "Our DFT code, r²SCAN single point (24 atoms, 120 k-points): 38 s on 4 vCPUs (Intel Xeon Platinum 8375C)"}, {"method": "r²SCAN", "program": "VASP 6.6.1", "values": {"formation energy": -2.506, "cohesive energy": 5.6}, "minus_measured": {"formation energy": -0.087, "cohesive energy": 0.07}, "volume_above_measured_percent": 0.8}, {"method": "r²SCAN", "program": "ABINIT 10.8.3", "notes": ["With this program's PAW files, the formation energies of some oxides, nitrides and fluorides lay 0.04 to 0.07 eV per atom from another program's in tests."], "values": {"formation energy": -2.482}, "minus_measured": {"formation energy": -0.063}, "volume_above_measured_percent": 1.5}, {"method": "r²SCAN+D3", "program": "our DFT code", "caution": "Some of these results are doubtful; see the notes after them.", "values": {"formation energy": -2.505}, "minus_measured": {"formation energy": -0.086}, "volume_above_measured_percent": 0.0, "vCPU_hours": 0.23, "longest_run": "Our DFT code, r²SCAN+D3 single point with band energies (24 atoms, 36 k-points, bands at 77 k-points): 10 s on 16 vCPUs (AMD EPYC)"}, {"method": "r²SCAN+D4", "program": "our DFT code", "values": {"formation energy": -2.526}, "minus_measured": {"formation energy": -0.107}, "volume_above_measured_percent": 0.2, "vCPU_hours": 0.24, "longest_run": "Our DFT code, r²SCAN+D4 single point with band energies (24 atoms, 36 k-points, bands at 17 k-points): 12 s on 16 vCPUs (AMD EPYC)"}, {"method": "r²SCAN+rVV10", "program": "our DFT code", "values": {"formation energy": -2.512, "cohesive energy": 5.71}, "minus_measured": {"formation energy": -0.093, "cohesive energy": 0.18}, "volume_above_measured_percent": 0.0, "vCPU_hours": 0.21, "longest_run": "Our DFT code, r²SCAN+rVV10 single point with band energies (24 atoms, 36 k-points, bands at 77 k-points): 9 s on 16 vCPUs (AMD EPYC)"}, {"method": "SCAN", "program": "VASP 6.6.1", "values": {"formation energy": -2.517}, "minus_measured": {"formation energy": -0.098}, "volume_above_measured_percent": 0.0}], "functionals with a Hubbard U": [{"method": "PBE+U", "program": "our DFT code", "is_fitted_to_such_measurements": true, "notes": ["The reference energies of O₂, F₂, Cl₂ and each metal with a U, and most values of U, were fitted to measured formation enthalpies, which may have included this crystal's."], "values": {"formation energy": -2.397}, "minus_measured": {"formation energy": 0.022}, "volume_above_measured_percent": 5.2, "vCPU_hours": 0.16, "longest_run": "Our DFT code, PBE+U single point (24 atoms, 120 k-points): 21 s on 4 vCPUs (AMD EPYC)"}], "hybrid functionals": [{"method": "B3LYP", "program": "our DFT code", "values": {"formation energy": -2.551}, "minus_measured": {"formation energy": -0.132}, "volume_above_measured_percent": 3.7, "vCPU_hours": 0.63, "longest_run": "Our DFT code, B3LYP relaxation (24 atoms, 12 k-points, 6 steps): 50 s on 16 vCPUs (AMD EPYC)"}, {"method": "HSE06", "program": "our DFT code", "values": {"formation energy": -2.318}, "minus_measured": {"formation energy": 0.101}, "volume_above_measured_percent": 1.6, "vCPU_hours": 0.54, "longest_run": "Our DFT code, HSE06 relaxation (24 atoms, 12 k-points, 6 steps): 45 s on 16 vCPUs (Intel Xeon)"}, {"method": "HSE06", "program": "VASP 6.6.1", "values": {"formation energy": -2.322}, "minus_measured": {"formation energy": 0.097}, "volume_above_measured_percent": 1.7}, {"method": "HSE06+D3", "program": "our DFT code", "caution": "Some of these results are doubtful; see the notes after them.", "values": {"formation energy": -2.315}, "minus_measured": {"formation energy": 0.104}, "volume_above_measured_percent": -1.4, "vCPU_hours": 0.61, "longest_run": "Our DFT code, HSE06+D3 relaxation (24 atoms, 12 k-points, 6 steps): 31 s on 16 vCPUs (AMD EPYC)"}, {"method": "HSEsol", "program": "our DFT code", "values": {"formation energy": -2.348}, "minus_measured": {"formation energy": 0.071}, "volume_above_measured_percent": -0.9, "vCPU_hours": 2.0, "longest_run": "Our DFT code, HSEsol relaxation (24 atoms, 12 k-points, 5 steps): 4.7 min on 16 vCPUs (Intel Xeon)"}, {"method": "PBE0", "program": "our DFT code", "values": {"formation energy": -2.329}, "minus_measured": {"formation energy": 0.09}, "volume_above_measured_percent": 1.7, "vCPU_hours": 0.77, "longest_run": "Our DFT code, PBE0 single point with band energies (24 atoms, 18 k-points, bands at 5 k-points): 60 s on 16 vCPUs (Intel Xeon)"}, {"method": "r²SCAN0", "program": "our DFT code", "values": {"formation energy": -2.443}, "minus_measured": {"formation energy": -0.024}, "volume_above_measured_percent": -0.7, "vCPU_hours": 0.56, "longest_run": "Our DFT code, r²SCAN0 relaxation (24 atoms, 12 k-points, 6 steps): 39 s on 16 vCPUs (AMD EPYC)"}, {"method": "r²SCANh", "program": "our DFT code", "values": {"formation energy": -2.472}, "minus_measured": {"formation energy": -0.053}, "volume_above_measured_percent": 0.4, "vCPU_hours": 1.1, "longest_run": "Our DFT code, r²SCANh relaxation (24 atoms, 12 k-points, 5 steps): 2.3 min on 16 vCPUs (Intel Xeon)"}], "the RPA": [{"method": "RPA", "program": "VASP 6.6.1", "structure_from": "r²SCAN", "uncertainty_of_the_calculation": {"formation energy": 0.03, "cohesive energy": 0.05}, "notes": ["The RPA's orbitals, r²SCAN's and not PBEsol's, were chosen here partly because they matched measured energies and volumes slightly better, in tests that may have included this crystal."], "values": {"formation energy": -2.38, "cohesive energy": 5.3}, "minus_measured": {"formation energy": 0.04, "cohesive energy": -0.23}}], "quantum Monte Carlo and coupled clusters": [{"method": "diffusion Monte Carlo", "program": "QMCPACK 4.4.0; Quantum ESPRESSO 7.5", "structure_from": "r²SCAN", "uncertainty_of_the_calculation": {"cohesive energy": 0.08}, "notes": ["In our tests, compounds of Nb, Mo, Rh, Pd, W and Pt were bound too weakly, by up to 1.5 eV for each such atom, so the cohesive energy of MgMoO₄ may be up to 0.25 eV per atom too low, beyond its error."], "values": {"cohesive energy": 5.42}, "minus_measured": {"cohesive energy": -0.11}}]}, "without_a_value": [{"methods": ["AM05 in VASP"], "why": "It ran, and gave no value of this that we count. Its report says: Elemental O couldn't be calculated in AM05, so there is no formation energy."}, {"methods": ["r²SCAN-L in VASP"], "why": "Our set-up doesn't run it."}, {"methods": ["OFR2 in VASP"], "why": "Our set-up doesn't run it."}, {"methods": ["AFQMC on cohesion, on r²SCAN in our DFT code"], "why": "Our set-up doesn't run it: Its cell has over 96 electrons to be walked, which is too many for the memory that a run is given here, in the larger basis that a cohesive energy needs."}], "notes_on_the_results": {"notes_on_several_methods": [{"methods": ["PBE+D3", "revPBE+D3", "r²SCAN+D3", "HSE06+D3"], "note": "D3's coefficients change steeply with this crystal's size, which may have given it a false cell, energy, modulus or magnetic order."}]}}